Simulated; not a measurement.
{"formula": "CrSi", "space_group": "P2_13", "property": "cell", "units": {"volume": "Å³ per atom", "a": "Å"}, "notes": ["The measured volume is a single paper's, mostly at room temperature, and other papers' can differ from it by 1 or 2%.", "A calculated cell leaves out zero-point and thermal expansion, unless its method names them.", "The starting structure is a measured one from the Crystallography Open Database, with 8 atoms in the primitive cell.", "Each ground state has the lowest of a few collinear magnetic orders, which needn't be the real crystal's.", "A method without structure_from relaxed the crystal itself. Its time sums all of its runs on this crystal, with any search of magnetic orders. A method with structure_from starts from that ground state, whose runs its time leaves out, and so does one with relaxed_again_from, which then relaxes the crystal by its own method. Runs on elements and free atoms, which many crystals share, are mostly left out too. Machines differ, so like runs' times can differ severalfold. K-points are counted before symmetry."], "measured": [{"quantity": "volume", "value": 12.33, "conditions": "at an unlisted temperature", "source": "Arkiv foer Kemi, Mineralogi och Geologi, A 11, 1, 1934; COD 1010034", "remark": "Cells that old were often given in kX units, and so may be 0.2% too short."}, {"quantity": "a", "value": 4.62, "conditions": "at an unlisted temperature", "source": "Arkiv foer Kemi, Mineralogi och Geologi, A 11, 1, 1934; COD 1010034"}], "calculated": {"learned potentials": [{"method": "MACE-MPA-0 (a learned potential that was trained on PBE), at its own relaxed structure and not DFT's", "program": "UPET 0.3.1; MACE 0.3.16; ASE 3.30", "calculation": "a look by learned potentials", "values": {"volume": 12.53}, "minus_measured": {"volume": 0.2}, "vCPU_hours": 0.34, "longest_run": "The learned potentials MACE-MPA-0, PET-MAD, PET-OMat and PET-OMATPES, relaxation in each (22 atoms): 37 s on 4 vCPUs (AMD EPYC)", "time_is_shared_with": ["PET-OMATPES", "PET-OMat"]}, {"method": "PET-OMat (a learned potential that was trained on PBE), at its own relaxed structure and not DFT's", "program": "UPET 0.3.1; MACE 0.3.16; ASE 3.30", "calculation": "a look by learned potentials", "values": {"volume": 12.07}, "minus_measured": {"volume": -0.26}, "vCPU_hours": 0.34, "longest_run": "The learned potentials MACE-MPA-0, PET-MAD, PET-OMat and PET-OMATPES, relaxation in each (22 atoms): 37 s on 4 vCPUs (AMD EPYC)", "time_is_shared_with": ["PET-OMATPES", "MACE-MPA-0"]}, {"method": "PET-OMATPES (a learned potential that was trained on r²SCAN), at its own relaxed structure and not DFT's", "program": "UPET 0.3.1; MACE 0.3.16; ASE 3.30", "calculation": "a look by learned potentials", "values": {"volume": 12.11}, "minus_measured": {"volume": -0.22}, "vCPU_hours": 0.34, "longest_run": "The learned potentials MACE-MPA-0, PET-MAD, PET-OMat and PET-OMATPES, relaxation in each (22 atoms): 37 s on 4 vCPUs (AMD EPYC)", "time_is_shared_with": ["PET-OMat", "MACE-MPA-0"]}], "the local density approximation": [{"method": "LDA", "program": "our DFT code", "values": {"volume": 11.5, "a": 4.514}, "minus_measured": {"volume": -0.83, "a": -0.106}, "volume_above_measured_percent": -6.7, "magnetic_order": "none", "vCPU_hours": 0.45, "longest_run": "Our DFT code, LDA single point (16 atoms, 216 k-points, spin-polarised, light settings): 22 s on 16 vCPUs (Intel Xeon)"}], "GGAs": [{"method": "AM05", "program": "VASP 6.6.1", "values": {"volume": 11.71, "a": 4.541}, "minus_measured": {"volume": -0.62, "a": -0.079}, "volume_above_measured_percent": -5.0, "magnetic_order": "none"}, {"method": "BLYP", "program": "our DFT code", "values": {"volume": 12.69, "a": 4.664}, "minus_measured": {"volume": 0.36, "a": 0.044}, "volume_above_measured_percent": 2.9, "magnetic_order": "ferromagnetic, undecided", "vCPU_hours": 0.82, "longest_run": "Our DFT code, BLYP single point (8 atoms, 432 k-points, spin-polarised, light settings): 37 s on 4 vCPUs (AMD EPYC)"}, {"method": "PBE", "program": "VASP 6.6.1", "values": {"volume": 12.13, "a": 4.596}, "minus_measured": {"volume": -0.2, "a": -0.024}, "volume_above_measured_percent": -1.6, "magnetic_order": "ferromagnetic, undecided"}, {"method": "PBE", "program": "our DFT code", "values": {"volume": 12.11, "a": 4.593}, "minus_measured": {"volume": -0.22, "a": -0.027}, "volume_above_measured_percent": -1.7, "magnetic_order": "ferromagnetic, undecided", "vCPU_hours": 0.64, "longest_run": "Our DFT code, PBE single point (16 atoms, 216 k-points, spin-polarised, light settings): 27 s on 16 vCPUs (Intel Xeon)"}, {"method": "PBEsol", "program": "our DFT code", "values": {"volume": 11.76, "a": 4.548}, "minus_measured": {"volume": -0.57, "a": -0.072}, "volume_above_measured_percent": -4.6, "magnetic_order": "none", "vCPU_hours": 0.78, "longest_run": "Our DFT code, PBEsol relaxation (8 atoms, 432 k-points, spin-polarised, 7 steps): 42 s on 16 vCPUs (AMD EPYC)"}, {"method": "PBEsol", "program": "VASP 6.6.1", "values": {"volume": 11.78, "a": 4.55}, "minus_measured": {"volume": -0.55, "a": -0.07}, "volume_above_measured_percent": -4.5, "magnetic_order": "none"}, {"method": "revPBE", "program": "our DFT code", "values": {"volume": 12.31, "a": 4.617}, "minus_measured": {"volume": -0.02, "a": -0.003}, "volume_above_measured_percent": -0.2, "magnetic_order": "ferromagnetic, undecided", "vCPU_hours": 1.6, "longest_run": "Our DFT code, revPBE single point (16 atoms, 512 k-points, spin-polarised): 80 s on 16 vCPUs (Intel Xeon)"}, {"method": "RPBE", "program": "our DFT code", "values": {"volume": 12.38, "a": 4.627}, "minus_measured": {"volume": 0.05, "a": 0.007}, "volume_above_measured_percent": 0.5, "magnetic_order": "ferromagnetic, undecided", "vCPU_hours": 1.6, "longest_run": "Our DFT code, RPBE single point (8 atoms, 432 k-points, spin-polarised, light settings): 1.9 min on 16 vCPUs (Intel Xeon)"}], "GGAs with dispersion forces": [{"method": "BEEF-vdW", "program": "VASP 6.6.1", "values": {"volume": 12.13, "a": 4.595}, "minus_measured": {"volume": -0.2, "a": -0.025}, "volume_above_measured_percent": -1.6, "magnetic_order": "ferromagnetic, undecided"}, {"method": "optB86b-vdW", "program": "VASP 6.6.1", "values": {"volume": 11.99, "a": 4.578}, "minus_measured": {"volume": -0.34, "a": -0.042}, "volume_above_measured_percent": -2.7, "magnetic_order": "none"}, {"method": "optB88-vdW", "program": "VASP 6.6.1", "values": {"volume": 12.19, "a": 4.603}, "minus_measured": {"volume": -0.14, "a": -0.017}, "volume_above_measured_percent": -1.1, "magnetic_order": "ferromagnetic, undecided"}, {"method": "PBE+D3", "program": "our DFT code", "values": {"volume": 11.71, "a": 4.541}, "minus_measured": {"volume": -0.62, "a": -0.079}, "volume_above_measured_percent": -5.0, "magnetic_order": "none", "vCPU_hours": 0.73, "longest_run": "Our DFT code, PBE+D3 single point (16 atoms, 216 k-points, spin-polarised, light settings): 35 s on 16 vCPUs (Intel Xeon)"}, {"method": "rev-vdW-DF2", "program": "VASP 6.6.1", "values": {"volume": 12.0, "a": 4.579}, "minus_measured": {"volume": -0.33, "a": -0.041}, "volume_above_measured_percent": -2.6, "magnetic_order": "none"}, {"method": "revPBE+D3", "program": "our DFT code", "values": {"volume": 11.49, "a": 4.513}, "minus_measured": {"volume": -0.84, "a": -0.107}, "volume_above_measured_percent": -6.8, "magnetic_order": "none", "vCPU_hours": 0.66, "longest_run": "Our DFT code, revPBE+D3 relaxation (8 atoms, 432 k-points, spin-polarised, 8 steps): 24 s on 16 vCPUs (AMD EPYC)"}, {"method": "rVV10", "program": "VASP 6.6.1", "values": {"volume": 12.22, "a": 4.607}, "minus_measured": {"volume": -0.11, "a": -0.013}, "volume_above_measured_percent": -0.9, "magnetic_order": "none"}, {"method": "vdW-DF-cx", "program": "VASP 6.6.1", "values": {"volume": 11.88, "a": 4.563}, "minus_measured": {"volume": -0.45, "a": -0.057}, "volume_above_measured_percent": -3.6, "magnetic_order": "none"}, {"method": "vdW-DF2", "program": "VASP 6.6.1", "values": {"volume": 12.79, "a": 4.677}, "minus_measured": {"volume": 0.46, "a": 0.057}, "volume_above_measured_percent": 3.8, "magnetic_order": "ferromagnetic, undecided"}, {"method": "vdW-DF3-opt2", "program": "VASP 6.6.1", "values": {"volume": 11.96, "a": 4.574}, "minus_measured": {"volume": -0.37, "a": -0.046}, "volume_above_measured_percent": -2.9, "magnetic_order": "none"}], "meta-GGAs": [{"method": "LAK", "program": "VASP 6.6.1", "values": {"volume": 12.73, "a": 4.67}, "minus_measured": {"volume": 0.4, "a": 0.05}, "volume_above_measured_percent": 3.3, "magnetic_order": "antiferromagnetic, undecided"}, {"method": "MS2", "program": "VASP 6.6.1", "notes": ["In our tests on magnetic metals, MS2's runs in VASP on one structure settled in states up to 0.17 eV per atom apart."], "values": {"volume": 12.1, "a": 4.592}, "minus_measured": {"volume": -0.23, "a": -0.028}, "volume_above_measured_percent": -1.8, "magnetic_order": "ferromagnetic, undecided"}, {"method": "OFR2", "program": "VASP 6.6.1", "values": {"volume": 11.93, "a": 4.57}, "minus_measured": {"volume": -0.4, "a": -0.05}, "volume_above_measured_percent": -3.2, "magnetic_order": "ferromagnetic, undecided"}, {"method": "revTPSS", "program": "VASP 6.6.1", "values": {"volume": 11.82, "a": 4.555}, "minus_measured": {"volume": -0.51, "a": -0.065}, "volume_above_measured_percent": -4.1, "magnetic_order": "ferromagnetic, undecided"}, {"method": "r²SCAN", "program": "our DFT code", "values": {"volume": 12.33, "a": 4.621}, "minus_measured": {"volume": 0.0, "a": 0.001}, "volume_above_measured_percent": 0.0, "magnetic_order": "ferrimagnetic, undecided", "vCPU_hours": 1.8, "H100_GPU_hours": 0.0036, "longest_run": "Our DFT code, r²SCAN relaxation (16 atoms, 196 k-points, spin-polarised, 7 steps): 1.8 min on 16 vCPUs (AMD EPYC)"}, {"method": "r²SCAN", "program": "VASP 6.6.1", "values": {"volume": 12.34, "a": 4.622}, "minus_measured": {"volume": 0.01, "a": 0.002}, "volume_above_measured_percent": 0.1, "magnetic_order": "ferrimagnetic, undecided"}, {"method": "r²SCAN+D3", "program": "our DFT code", "values": {"volume": 12.1, "a": 4.592}, "minus_measured": {"volume": -0.23, "a": -0.028}, "volume_above_measured_percent": -1.8, "magnetic_order": "ferrimagnetic, undecided", "vCPU_hours": 1.8, "longest_run": "Our DFT code, r²SCAN+D3 single point with band energies (8 atoms, 1,024 k-points, bands at 342 k-points, spin-polarised): 53 s on 16 vCPUs (Intel Xeon)"}, {"method": "r²SCAN+D4", "program": "our DFT code", "values": {"volume": 12.18, "a": 4.602}, "minus_measured": {"volume": -0.15, "a": -0.018}, "volume_above_measured_percent": -1.2, "magnetic_order": "ferrimagnetic, undecided", "vCPU_hours": 2.5, "longest_run": "Our DFT code, r²SCAN+D4 relaxation (16 atoms, 196 k-points, spin-polarised, 7 steps): 79 s on 16 vCPUs (Intel Xeon)"}, {"method": "r²SCAN+rVV10", "program": "our DFT code", "values": {"volume": 12.24, "a": 4.61}, "minus_measured": {"volume": -0.09, "a": -0.01}, "volume_above_measured_percent": -0.7, "magnetic_order": "ferrimagnetic, undecided", "vCPU_hours": 2.3, "longest_run": "Our DFT code, r²SCAN+rVV10 relaxation (16 atoms, 196 k-points, spin-polarised, 8 steps): 62 s on 16 vCPUs (Intel Xeon)"}, {"method": "SCAN", "program": "VASP 6.6.1", "values": {"volume": 12.24, "a": 4.609}, "minus_measured": {"volume": -0.09, "a": -0.011}, "volume_above_measured_percent": -0.7, "magnetic_order": "antiferromagnetic"}], "hybrid functionals": [{"method": "B3LYP", "program": "our DFT code", "values": {"volume": 13.0, "a": 4.703}, "minus_measured": {"volume": 0.67, "a": 0.083}, "volume_above_measured_percent": 5.5, "magnetic_order": "ferrimagnetic, undecided", "vCPU_hours": 8.0, "H100_GPU_hours": 0.0036, "longest_run": "Our DFT code, B3LYP relaxation (8 atoms, 128 k-points, spin-polarised, 5 steps): 7.3 min on 16 vCPUs (AMD EPYC)"}, {"method": "HSE06", "program": "our DFT code", "values": {"volume": 12.66, "a": 4.661}, "minus_measured": {"volume": 0.33, "a": 0.041}, "volume_above_measured_percent": 2.7, "magnetic_order": "ferrimagnetic, undecided", "vCPU_hours": 4.4, "H100_GPU_hours": 0.0036, "longest_run": "Our DFT code, HSE06 relaxation (8 atoms, 128 k-points, spin-polarised, 5 steps): 4.1 min on 16 vCPUs (AMD EPYC)"}, {"method": "HSE06+D3", "program": "our DFT code", "values": {"volume": 12.02, "a": 4.581}, "minus_measured": {"volume": -0.31, "a": -0.039}, "volume_above_measured_percent": -2.5, "magnetic_order": "ferrimagnetic, undecided", "vCPU_hours": 5.6, "longest_run": "Our DFT code, HSE06+D3 relaxation (8 atoms, 128 k-points, spin-polarised, 5 steps): 4.7 min on 16 vCPUs (AMD EPYC)"}, {"method": "HSEsol", "program": "our DFT code", "values": {"volume": 12.27, "a": 4.613}, "minus_measured": {"volume": -0.06, "a": -0.007}, "volume_above_measured_percent": -0.5, "magnetic_order": "ferrimagnetic, undecided", "vCPU_hours": 4.9, "H100_GPU_hours": 0.0036, "longest_run": "Our DFT code, HSEsol relaxation (8 atoms, 128 k-points, spin-polarised, 5 steps): 3.6 min on 16 vCPUs (AMD EPYC)"}, {"method": "PBE0", "program": "our DFT code", "values": {"volume": 12.6, "a": 4.654}, "minus_measured": {"volume": 0.27, "a": 0.034}, "volume_above_measured_percent": 2.2, "magnetic_order": "ferrimagnetic, undecided", "vCPU_hours": 13, "H100_GPU_hours": 0.0036, "longest_run": "Our DFT code, PBE0 relaxation (8 atoms, 128 k-points, spin-polarised, 5 steps): 14 min on 16 vCPUs (Intel Xeon)"}, {"method": "r²SCAN0", "program": "our DFT code", "values": {"volume": 12.69, "a": 4.665}, "minus_measured": {"volume": 0.36, "a": 0.045}, "volume_above_measured_percent": 3.0, "magnetic_order": "ferrimagnetic, undecided", "vCPU_hours": 7.4, "H100_GPU_hours": 0.0036, "longest_run": "Our DFT code, r²SCAN0 single point (8 atoms, 128 k-points, spin-polarised): 7.6 min on 16 vCPUs (AMD EPYC)"}, {"method": "r²SCANh", "program": "our DFT code", "values": {"volume": 12.48, "a": 4.639}, "minus_measured": {"volume": 0.15, "a": 0.019}, "volume_above_measured_percent": 1.3, "magnetic_order": "ferrimagnetic, undecided", "vCPU_hours": 5.7, "H100_GPU_hours": 0.0036, "longest_run": "Our DFT code, r²SCANh relaxation (8 atoms, 128 k-points, spin-polarised, 4 steps): 3.6 min on 16 vCPUs (AMD EPYC)"}]}, "without_a_value": [{"methods": ["PBE+U in our DFT code"], "why": "Our set-up doesn't run it: PBE+U's Hubbard U and elements' energies were fitted to oxides, and don't hold in an alloy."}, {"methods": ["r²SCAN-L in VASP"], "why": "It gave no result. The electrons settled in another state when the bands were calculated."}], "notes_on_the_results": {"notes_on_several_methods": [{"methods": ["r²SCAN in our DFT code", "r²SCAN in VASP 6.6.1", "r²SCAN+D3", "r²SCAN+D4", "r²SCAN+rVV10", "HSE06+D3", "HSEsol", "r²SCANh"], "note": "Its ground state is ferrimagnetic by opposed spins, unequal in size or number, on sites that are all alike in the starting structure."}]}}